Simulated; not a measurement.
{"formula": "LaSi", "space_group": "Pnma", "property": "Sommerfeld coefficient", "units": {"Sommerfeld coefficient": "mJ/(mol K²)"}, "notes": ["A measured coefficient includes the enhancement of the electrons' mass by phonons and by spin fluctuations.", "The measured volume is a single paper's, mostly at room temperature, and other papers' can differ from it by 1 or 2%.", "A value from a ground state's bands leaves out spin–orbit coupling.", "The starting structure is a measured one from the Crystallography Open Database, with 8 atoms in the primitive cell.", "Each ground state has the lowest of a few collinear magnetic orders, which needn't be the real crystal's.", "A method without structure_from relaxed the crystal itself. Its time sums all of its runs on this crystal, with any search of magnetic orders. A method with structure_from starts from that ground state, whose runs its time leaves out, and so does one with relaxed_again_from, which then relaxes the crystal by its own method. Runs on elements and free atoms, which many crystals share, are mostly left out too. Machines differ, so like runs' times can differ severalfold. K-points are counted before symmetry."], "measured": [{"quantity": "Sommerfeld coefficient", "value": 5.34, "conditions": "from the low-temperature heat capacity, on a polycrystal", "source": "Das et al., arXiv:1402.0095, 2014"}], "calculated": {"the local density approximation": [{"method": "LDA's bands alone, averaged over about 0.1 eV", "program": "our DFT code", "values": {"Sommerfeld coefficient": 4.22}, "minus_measured": {"Sommerfeld coefficient": -1.12}, "volume_above_measured_percent": -3.7, "magnetic_order": "none", "vCPU_hours": 0.32, "longest_run": "Our DFT code, LDA single point (8 atoms, 168 k-points, spin-polarised, light settings): 23 s on 4 vCPUs (Intel Xeon)"}], "GGAs": [{"method": "AM05's bands alone, averaged over about 0.1 eV", "program": "VASP 6.6.1", "values": {"Sommerfeld coefficient": 4.21}, "minus_measured": {"Sommerfeld coefficient": -1.13}, "volume_above_measured_percent": -1.7, "magnetic_order": "none"}, {"method": "BLYP's bands alone, averaged over about 0.1 eV", "program": "our DFT code", "values": {"Sommerfeld coefficient": 4.52}, "minus_measured": {"Sommerfeld coefficient": -0.82}, "volume_above_measured_percent": 7.8, "magnetic_order": "none", "vCPU_hours": 0.27, "longest_run": "Our DFT code, BLYP single point (8 atoms, 144 k-points, spin-polarised, light settings): 25 s on 4 vCPUs (Intel Xeon)"}, {"method": "PBE's bands alone, averaged over about 0.1 eV", "program": "VASP 6.6.1", "values": {"Sommerfeld coefficient": 4.33}, "minus_measured": {"Sommerfeld coefficient": -1.01}, "volume_above_measured_percent": 2.0, "magnetic_order": "none"}, {"method": "PBE's bands alone, averaged over about 0.1 eV", "program": "our DFT code", "values": {"Sommerfeld coefficient": 4.26}, "minus_measured": {"Sommerfeld coefficient": -1.08}, "volume_above_measured_percent": 2.1, "magnetic_order": "none", "vCPU_hours": 0.29, "longest_run": "Our DFT code, PBE single point (8 atoms, 420 k-points): 28 s on 4 vCPUs (Intel Xeon)"}, {"method": "PBEsol's bands alone, averaged over about 0.1 eV", "program": "our DFT code", "values": {"Sommerfeld coefficient": 4.19}, "minus_measured": {"Sommerfeld coefficient": -1.15}, "volume_above_measured_percent": -1.6, "magnetic_order": "none", "vCPU_hours": 0.32, "longest_run": "Our DFT code, PBEsol relaxation (8 atoms, 200 k-points, 6 steps): 27 s on 4 vCPUs (Intel Xeon)"}, {"method": "PBEsol's bands alone, averaged over about 0.1 eV", "program": "VASP 6.6.1", "values": {"Sommerfeld coefficient": 4.2}, "minus_measured": {"Sommerfeld coefficient": -1.14}, "volume_above_measured_percent": -1.6, "magnetic_order": "none"}, {"method": "revPBE's bands alone, averaged over about 0.1 eV", "program": "our DFT code", "values": {"Sommerfeld coefficient": 4.29}, "minus_measured": {"Sommerfeld coefficient": -1.05}, "volume_above_measured_percent": 3.7, "magnetic_order": "none", "vCPU_hours": 0.27, "longest_run": "Our DFT code, revPBE relaxation (8 atoms, 200 k-points, 5 steps): 25 s on 4 vCPUs (Intel Xeon)"}, {"method": "RPBE's bands alone, averaged over about 0.1 eV", "program": "our DFT code", "values": {"Sommerfeld coefficient": 4.31}, "minus_measured": {"Sommerfeld coefficient": -1.03}, "volume_above_measured_percent": 4.4, "magnetic_order": "none", "vCPU_hours": 0.27, "longest_run": "Our DFT code, RPBE single point (8 atoms, 144 k-points, spin-polarised, light settings): 30 s on 4 vCPUs (Intel Xeon)"}], "GGAs with dispersion forces": [{"method": "BEEF-vdW's bands alone, averaged over about 0.1 eV", "program": "VASP 6.6.1", "values": {"Sommerfeld coefficient": 4.44}, "minus_measured": {"Sommerfeld coefficient": -0.9}, "volume_above_measured_percent": 1.9, "magnetic_order": "none"}, {"method": "optB86b-vdW's bands alone, averaged over about 0.1 eV", "program": "VASP 6.6.1", "values": {"Sommerfeld coefficient": 4.25}, "minus_measured": {"Sommerfeld coefficient": -1.09}, "volume_above_measured_percent": 0.4, "magnetic_order": "none"}, {"method": "optB88-vdW's bands alone, averaged over about 0.1 eV", "program": "VASP 6.6.1", "values": {"Sommerfeld coefficient": 4.33}, "minus_measured": {"Sommerfeld coefficient": -1.01}, "volume_above_measured_percent": 2.1, "magnetic_order": "none"}, {"method": "PBE+D3's bands alone, averaged over about 0.1 eV", "program": "our DFT code", "values": {"Sommerfeld coefficient": 4.13}, "minus_measured": {"Sommerfeld coefficient": -1.21}, "volume_above_measured_percent": -1.8, "magnetic_order": "none", "vCPU_hours": 0.26, "longest_run": "Our DFT code, PBE+D3 single point (8 atoms, 432 k-points): 23 s on 4 vCPUs (Intel Xeon)"}, {"method": "rev-vdW-DF2's bands alone, averaged over about 0.1 eV", "program": "VASP 6.6.1", "values": {"Sommerfeld coefficient": 4.26}, "minus_measured": {"Sommerfeld coefficient": -1.08}, "volume_above_measured_percent": 0.5, "magnetic_order": "none"}, {"method": "revPBE+D3's bands alone, averaged over about 0.1 eV", "program": "our DFT code", "values": {"Sommerfeld coefficient": 4.03}, "minus_measured": {"Sommerfeld coefficient": -1.31}, "volume_above_measured_percent": -3.2, "magnetic_order": "none", "vCPU_hours": 0.29, "longest_run": "Our DFT code, revPBE+D3 single point (8 atoms, 168 k-points, spin-polarised, light settings): 22 s on 4 vCPUs (Intel Xeon)"}, {"method": "rVV10's bands alone, averaged over about 0.1 eV", "program": "VASP 6.6.1", "values": {"Sommerfeld coefficient": 4.37}, "minus_measured": {"Sommerfeld coefficient": -0.97}, "volume_above_measured_percent": 3.8, "magnetic_order": "none"}, {"method": "vdW-DF-cx's bands alone, averaged over about 0.1 eV", "program": "VASP 6.6.1", "values": {"Sommerfeld coefficient": 4.18}, "minus_measured": {"Sommerfeld coefficient": -1.16}, "volume_above_measured_percent": -0.8, "magnetic_order": "none"}, {"method": "vdW-DF2's bands alone, averaged over about 0.1 eV", "program": "VASP 6.6.1", "values": {"Sommerfeld coefficient": 4.7}, "minus_measured": {"Sommerfeld coefficient": -0.64}, "volume_above_measured_percent": 9.7, "magnetic_order": "none"}, {"method": "vdW-DF3-opt2's bands alone, averaged over about 0.1 eV", "program": "VASP 6.6.1", "values": {"Sommerfeld coefficient": 4.26}, "minus_measured": {"Sommerfeld coefficient": -1.08}, "volume_above_measured_percent": 0.1, "magnetic_order": "none"}], "meta-GGAs": [{"method": "LAK's bands alone, averaged over about 0.1 eV", "program": "VASP 6.6.1", "qualified_as": {"Sommerfeld coefficient": "in its own antiferromagnetic order"}, "values": {"Sommerfeld coefficient": 3.37}, "minus_measured": {"Sommerfeld coefficient": -1.97}, "volume_above_measured_percent": 5.6, "magnetic_order": "antiferromagnetic"}, {"method": "MS2's bands alone, averaged over about 0.1 eV", "program": "VASP 6.6.1", "values": {"Sommerfeld coefficient": 4.16}, "minus_measured": {"Sommerfeld coefficient": -1.18}, "volume_above_measured_percent": 0.2, "magnetic_order": "none"}, {"method": "revTPSS's bands alone, averaged over about 0.1 eV", "program": "VASP 6.6.1", "values": {"Sommerfeld coefficient": 4.23}, "minus_measured": {"Sommerfeld coefficient": -1.11}, "volume_above_measured_percent": 0.1, "magnetic_order": "none"}, {"method": "r²SCAN's bands alone, averaged over about 0.1 eV", "program": "VASP 6.6.1", "qualified_as": {"Sommerfeld coefficient": "in its own ferromagnetic order"}, "values": {"Sommerfeld coefficient": 3.51}, "minus_measured": {"Sommerfeld coefficient": -1.83}, "volume_above_measured_percent": 2.8, "magnetic_order": "ferromagnetic, undecided"}, {"method": "r²SCAN+D3's bands alone, averaged over about 0.1 eV", "program": "our DFT code", "qualified_as": {"Sommerfeld coefficient": "in its own ferromagnetic order"}, "values": {"Sommerfeld coefficient": 3.4}, "minus_measured": {"Sommerfeld coefficient": -1.94}, "volume_above_measured_percent": 1.2, "magnetic_order": "ferromagnetic, undecided", "vCPU_hours": 2.2, "longest_run": "Our DFT code, r²SCAN+D3 single point (16 atoms, 96 k-points, spin-polarised, light settings): 1.8 min on 16 vCPUs (Intel Xeon)"}, {"method": "r²SCAN+D4's bands alone, averaged over about 0.1 eV", "program": "our DFT code", "qualified_as": {"Sommerfeld coefficient": "in its own ferromagnetic order"}, "values": {"Sommerfeld coefficient": 3.42}, "minus_measured": {"Sommerfeld coefficient": -1.92}, "volume_above_measured_percent": 2.0, "magnetic_order": "ferromagnetic, undecided", "vCPU_hours": 2.0, "longest_run": "Our DFT code, r²SCAN+D4 single point (32 atoms, 48 k-points, spin-polarised, light settings): 90 s on 16 vCPUs (Intel Xeon)"}, {"method": "SCAN's bands alone, averaged over about 0.1 eV", "program": "VASP 6.6.1", "qualified_as": {"Sommerfeld coefficient": "in its own ferromagnetic order"}, "values": {"Sommerfeld coefficient": 3.67}, "minus_measured": {"Sommerfeld coefficient": -1.67}, "volume_above_measured_percent": 1.9, "magnetic_order": "ferromagnetic, undecided"}]}, "without_a_value": [{"methods": ["r²SCAN-L in VASP"], "why": "Our set-up doesn't run it."}, {"methods": ["OFR2 in VASP"], "why": "Our set-up doesn't run it."}]}